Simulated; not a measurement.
{"formula": "Pt2Si", "space_group": "I4/mmm", "property": "formation and cohesive energy", "units": {"formation energy": "eV per atom", "cohesive energy": "eV per atom"}, "notes": ["A measured enthalpy of formation is usually for about 298 K, and from the elements in their standard states. It includes zero-point motion and the heat that the compound and its elements take up from 0 K, which a calculated formation energy leaves out.", "The measured volume is a single paper's, mostly at room temperature, and other papers' can differ from it by 1 or 2%.", "The starting structure is a measured one from the Crystallography Open Database, with 3 atoms in the primitive cell.", "A method without structure_from relaxed the crystal itself. Its time sums all of its runs on this crystal, with any search of magnetic orders. A method with structure_from starts from that ground state, whose runs its time leaves out, and so does one with relaxed_again_from, which then relaxes the crystal by its own method. Runs on elements and free atoms, which many crystals share, are mostly left out too. Machines differ, so like runs' times can differ severalfold. K-points are counted before symmetry."], "measured": [{"quantity": "enthalpy of formation", "value": -0.64, "conditions": "at 298 K, taken here to be of the form with space group I4/mmm", "source": "quoted by Beckstein et al., arXiv:cond-mat/0008200, 2000"}, {"quantity": "cohesive energy", "value": 6.1, "conditions": "as an enthalpy, which we made from the first enthalpy of formation above and the elements' measured enthalpies of atomisation at 298 K", "source": "for the elements, Li, A Compendium of Geochemistry, 2000, Table I-2, mostly from the NBS tables of 1982; Cox et al., CODATA Key Values for Thermodynamics, 1989", "remark": "Vibrations, and the free atoms' spin–orbit coupling, usually put such a value below the cohesive energy that is calculated without them, most of all with light or with heavy elements."}], "calculated": {"learned potentials": [{"method": "MACE-MPA-0 (a learned potential that was trained on PBE), at its own relaxed structure and not DFT's", "program": "UPET 0.3.1; MACE 0.3.16; ASE 3.30", "qualified_as": {"formation energy": "in space group Fm-3m"}, "values": {"formation energy": -0.729}, "minus_measured": {"formation energy": -0.089}, "vCPU_hours": 0.32, "longest_run": "The learned potentials MACE-MPA-0, PET-MAD, PET-OMat and PET-OMATPES, relaxation in each (22 atoms): 38 s on 4 vCPUs (AMD EPYC)", "time_is_shared_with": ["PET-MAD", "PET-OMATPES", "PET-OMat"]}, {"method": "PET-MAD (a learned potential that was trained on r²SCAN), at its own relaxed structure and not DFT's", "program": "UPET 0.3.1; MACE 0.3.16; ASE 3.30", "values": {"formation energy": -0.755}, "minus_measured": {"formation energy": -0.115}, "vCPU_hours": 0.32, "longest_run": "The learned potentials MACE-MPA-0, PET-MAD, PET-OMat and PET-OMATPES, relaxation in each (22 atoms): 38 s on 4 vCPUs (AMD EPYC)", "time_is_shared_with": ["PET-OMATPES", "PET-OMat", "MACE-MPA-0"]}, {"method": "PET-OMat (a learned potential that was trained on PBE), at its own relaxed structure and not DFT's", "program": "UPET 0.3.1; MACE 0.3.16; ASE 3.30", "values": {"formation energy": -0.715}, "minus_measured": {"formation energy": -0.075}, "vCPU_hours": 0.32, "longest_run": "The learned potentials MACE-MPA-0, PET-MAD, PET-OMat and PET-OMATPES, relaxation in each (22 atoms): 38 s on 4 vCPUs (AMD EPYC)", "time_is_shared_with": ["PET-MAD", "PET-OMATPES", "MACE-MPA-0"]}, {"method": "PET-OMATPES (a learned potential that was trained on r²SCAN), at its own relaxed structure and not DFT's", "program": "UPET 0.3.1; MACE 0.3.16; ASE 3.30", "values": {"formation energy": -0.754}, "minus_measured": {"formation energy": -0.114}, "vCPU_hours": 0.32, "longest_run": "The learned potentials MACE-MPA-0, PET-MAD, PET-OMat and PET-OMATPES, relaxation in each (22 atoms): 38 s on 4 vCPUs (AMD EPYC)", "time_is_shared_with": ["PET-MAD", "PET-OMat", "MACE-MPA-0"]}], "the local density approximation": [{"method": "LDA", "program": "our DFT code", "notes": ["Its PAW files were made for PBE, and in tests two programs' LDA formation energies typically differed by 0.01 eV per atom, and by 0.02 in oxides."], "values": {"formation energy": -0.756}, "minus_measured": {"formation energy": -0.116}, "volume_above_measured_percent": -3.1, "vCPU_hours": 0.033, "longest_run": "Our DFT code, LDA relaxation (3 atoms, 17×17×17 k-mesh, 8 steps): 10 s on 4 vCPUs (AMD EPYC)"}], "GGAs": [{"method": "AM05", "program": "VASP 6.6.1", "values": {"formation energy": -0.767}, "minus_measured": {"formation energy": -0.127}, "volume_above_measured_percent": -1.8}, {"method": "BLYP", "program": "our DFT code", "values": {"formation energy": -0.629}, "minus_measured": {"formation energy": 0.011}, "volume_above_measured_percent": 7.4, "vCPU_hours": 0.072, "longest_run": "Our DFT code, BLYP relaxation (3 atoms, 17×17×17 k-mesh, 6 steps): 39 s on 4 vCPUs (Intel Xeon)"}, {"method": "PBE", "program": "VASP 6.6.1", "values": {"formation energy": -0.717}, "minus_measured": {"formation energy": -0.077}, "volume_above_measured_percent": 2.0}, {"method": "PBE", "program": "our DFT code", "values": {"formation energy": -0.717}, "minus_measured": {"formation energy": -0.077}, "volume_above_measured_percent": 2.0, "vCPU_hours": 0.04, "longest_run": "Our DFT code, PBE relaxation (3 atoms, 17×17×17 k-mesh, 7 steps): 11 s on 4 vCPUs (AMD EPYC)"}, {"method": "PBEsol", "program": "our DFT code", "values": {"formation energy": -0.749}, "minus_measured": {"formation energy": -0.109}, "volume_above_measured_percent": -1.3, "vCPU_hours": 0.033, "longest_run": "Our DFT code, PBEsol relaxation (3 atoms, 17×17×17 k-mesh, 7 steps): 10 s on 4 vCPUs (AMD EPYC)"}, {"method": "PBEsol", "program": "VASP 6.6.1", "values": {"formation energy": -0.751}, "minus_measured": {"formation energy": -0.111}, "volume_above_measured_percent": -1.3}, {"method": "revPBE", "program": "our DFT code", "values": {"formation energy": -0.712}, "minus_measured": {"formation energy": -0.072}, "volume_above_measured_percent": 3.2, "vCPU_hours": 0.058, "longest_run": "Our DFT code, revPBE relaxation (3 atoms, 17×17×17 k-mesh, 7 steps): 32 s on 4 vCPUs (Intel Xeon)"}, {"method": "RPBE", "program": "our DFT code", "values": {"formation energy": -0.709}, "minus_measured": {"formation energy": -0.069}, "volume_above_measured_percent": 3.6, "vCPU_hours": 0.038, "longest_run": "Our DFT code, RPBE relaxation (3 atoms, 17×17×17 k-mesh, 7 steps): 10 s on 4 vCPUs (AMD EPYC)"}], "GGAs with dispersion forces": [{"method": "BEEF-vdW", "program": "VASP 6.6.1", "values": {"formation energy": -0.663}, "minus_measured": {"formation energy": -0.023}, "volume_above_measured_percent": 3.2, "notes_on_the_results": {"notes": ["Its formation energy is from fcc Pt (space group Fm-3m, ferromagnetic in BEEF-vdW, unlike the real metal) and Si (space group Fd-3m)."]}}, {"method": "optB86b-vdW", "program": "VASP 6.6.1", "values": {"formation energy": -0.673}, "minus_measured": {"formation energy": -0.033}, "volume_above_measured_percent": 0.7}, {"method": "optB88-vdW", "program": "VASP 6.6.1", "values": {"formation energy": -0.637}, "minus_measured": {"formation energy": 0.003}, "volume_above_measured_percent": 2.7}, {"method": "PBE+D3", "program": "our DFT code", "values": {"formation energy": -0.731}, "minus_measured": {"formation energy": -0.091}, "volume_above_measured_percent": -1.2, "vCPU_hours": 0.032, "longest_run": "Our DFT code, PBE+D3 relaxation (3 atoms, 17×17×17 k-mesh, 7 steps): 9 s on 4 vCPUs (AMD EPYC)"}, {"method": "rev-vdW-DF2", "program": "VASP 6.6.1", "values": {"formation energy": -0.675}, "minus_measured": {"formation energy": -0.035}, "volume_above_measured_percent": 0.9}, {"method": "revPBE+D3", "program": "our DFT code", "values": {"formation energy": -0.742}, "minus_measured": {"formation energy": -0.102}, "volume_above_measured_percent": -2.9, "vCPU_hours": 0.036, "longest_run": "Our DFT code, revPBE+D3 relaxation (3 atoms, 17×17×17 k-mesh, 7 steps): 11 s on 4 vCPUs (AMD EPYC)"}, {"method": "rVV10", "program": "VASP 6.6.1", "values": {"formation energy": -0.618}, "minus_measured": {"formation energy": 0.022}, "volume_above_measured_percent": 5.0}, {"method": "vdW-DF-cx", "program": "VASP 6.6.1", "values": {"formation energy": -0.692}, "minus_measured": {"formation energy": -0.052}, "volume_above_measured_percent": -0.5}, {"method": "vdW-DF2", "program": "VASP 6.6.1", "values": {"formation energy": -0.523}, "minus_measured": {"formation energy": 0.117}, "volume_above_measured_percent": 11.2}, {"method": "vdW-DF3-opt2", "program": "VASP 6.6.1", "values": {"formation energy": -0.677}, "minus_measured": {"formation energy": -0.037}, "volume_above_measured_percent": 0.6}, {"method": "BEEF-vdW, with its ensemble's spread", "program": "VASP 6.6.1", "relaxed_again_from": "r²SCAN", "uncertainty_of_the_calculation": {"formation energy": 0.1}, "values": {"formation energy": -0.663}, "minus_measured": {"formation energy": -0.023}}], "meta-GGAs": [{"method": "LAK", "program": "VASP 6.6.1", "notes": ["Its formation energy is from fcc Pt (space group Fm-3m, ferromagnetic in LAK, unlike the real metal) and Si (space group Fd-3m)."], "values": {"formation energy": -0.73}, "minus_measured": {"formation energy": -0.09}, "volume_above_measured_percent": 2.4}, {"method": "MS2", "program": "VASP 6.6.1", "values": {"formation energy": -0.632}, "minus_measured": {"formation energy": 0.008}, "volume_above_measured_percent": -1.9}, {"method": "OFR2", "program": "VASP 6.6.1", "notes": ["In our tests this functional took one or more elements, which it isn't run on, to energies that seem too low by over 0.1 eV per atom. A compound could do the same."], "values": {"formation energy": -0.718}, "minus_measured": {"formation energy": -0.078}, "volume_above_measured_percent": -1.0}, {"method": "revTPSS", "program": "VASP 6.6.1", "notes": ["In our tests this functional took one or more elements, which it isn't run on, to energies that seem too low by over 0.1 eV per atom. A compound could do the same."], "values": {"formation energy": -0.693}, "minus_measured": {"formation energy": -0.053}, "volume_above_measured_percent": -1.5}, {"method": "r²SCAN", "program": "our DFT code", "values": {"formation energy": -0.769, "cohesive energy": 6.11}, "minus_measured": {"formation energy": -0.129, "cohesive energy": 0.01}, "volume_above_measured_percent": -0.3, "vCPU_hours": 0.081, "longest_run": "Our DFT code, r²SCAN single point with density of states (3 atoms, 15×15×15 k-mesh): 11 s on 4 vCPUs (AMD EPYC)"}, {"method": "r²SCAN", "program": "VASP 6.6.1", "values": {"formation energy": -0.767, "cohesive energy": 6.09}, "minus_measured": {"formation energy": -0.127, "cohesive energy": -0.01}, "volume_above_measured_percent": -0.4}, {"method": "r²SCAN", "program": "ABINIT 10.8.3", "values": {"formation energy": -0.769}, "minus_measured": {"formation energy": -0.129}, "volume_above_measured_percent": 0.0}, {"method": "r²SCAN+D3", "program": "our DFT code", "values": {"formation energy": -0.776}, "minus_measured": {"formation energy": -0.136}, "volume_above_measured_percent": -1.7, "vCPU_hours": 0.061, "longest_run": "Our DFT code, r²SCAN+D3 relaxation (3 atoms, 17×17×17 k-mesh, 6 steps): 8 s on 16 vCPUs (Intel Xeon)"}, {"method": "r²SCAN+D4", "program": "our DFT code", "values": {"formation energy": -0.774}, "minus_measured": {"formation energy": -0.134}, "volume_above_measured_percent": -1.1, "vCPU_hours": 0.061, "longest_run": "Our DFT code, r²SCAN+D4 relaxation (3 atoms, 17×17×17 k-mesh, 6 steps): 8 s on 16 vCPUs (AMD EPYC)"}, {"method": "r²SCAN+rVV10", "program": "our DFT code", "values": {"formation energy": -0.75, "cohesive energy": 6.44}, "minus_measured": {"formation energy": -0.11, "cohesive energy": 0.34}, "volume_above_measured_percent": -1.2, "vCPU_hours": 0.054, "longest_run": "Our DFT code, r²SCAN+rVV10 relaxation (3 atoms, 800 k-points, 8 steps): 5 s on 4 vCPUs (AMD EPYC)"}, {"method": "r²SCAN-L", "program": "VASP 6.6.1", "notes": ["In our tests this functional took one or more elements, which it isn't run on, to energies that seem too low by over 0.1 eV per atom. A compound could do the same."], "values": {"formation energy": -0.64}, "minus_measured": {"formation energy": 0.0}, "volume_above_measured_percent": 1.8}, {"method": "SCAN", "program": "VASP 6.6.1", "notes": ["Its formation energy is from fcc Pt (space group Fm-3m, ferromagnetic in SCAN, unlike the real metal) and Si (space group Fd-3m)."], "values": {"formation energy": -0.913}, "minus_measured": {"formation energy": -0.273}, "volume_above_measured_percent": -2.9}, {"method": "r²SCAN+rVV10, corrected for spin–orbit coupling", "program": "our DFT code", "structure_from": "r²SCAN+rVV10", "spin_orbit_shift_from": {"formation energy": "r²SCAN+rVV10+SOC in our DFT code", "cohesive energy": "r²SCAN+rVV10+SOC in our DFT code"}, "values": {"formation energy": -0.714, "cohesive energy": 6.04}, "minus_measured": {"formation energy": -0.074, "cohesive energy": -0.06}, "vCPU_hours": 0.031, "longest_run": "Our DFT code, r²SCAN+rVV10+SOC single point with density of states (3 atoms, 15×15×15 k-mesh): 7 s on 16 vCPUs (AMD EPYC)"}, {"method": "r²SCAN, corrected for spin–orbit coupling", "program": "our DFT code", "structure_from": "r²SCAN", "spin_orbit_shift_from": {"formation energy": "r²SCAN+SOC in our DFT code", "cohesive energy": "r²SCAN+SOC in our DFT code"}, "values": {"formation energy": -0.732, "cohesive energy": 5.71}, "minus_measured": {"formation energy": -0.092, "cohesive energy": -0.39}, "vCPU_hours": 0.031, "longest_run": "Our DFT code, r²SCAN+SOC single point with density of states (3 atoms, 15×15×15 k-mesh): 7 s on 16 vCPUs (AMD EPYC)"}], "hybrid functionals": [{"method": "B3LYP", "program": "our DFT code", "values": {"formation energy": -0.743}, "minus_measured": {"formation energy": -0.103}, "volume_above_measured_percent": 3.3, "vCPU_hours": 1.4, "longest_run": "Our DFT code, B3LYP relaxation (3 atoms, 8×8×8 k-mesh, 5 steps): 2.1 min on 16 vCPUs (Intel Xeon)", "notes_on_the_results": {"notes": ["Its formation energy is from fcc Pt (space group Fm-3m, ferromagnetic in the lowest state that our search found in B3LYP, unlike the real metal) and Si (space group Fd-3m)."]}}, {"method": "HSE06", "program": "our DFT code", "notes": ["Its formation energy is from fcc Pt (space group Fm-3m, ferromagnetic in the lowest state that our search found in HSE06, unlike the real metal; the moments lower it by about 40 meV per atom) and Si (space group Fd-3m)."], "values": {"formation energy": -0.837}, "minus_measured": {"formation energy": -0.197}, "volume_above_measured_percent": -1.3, "vCPU_hours": 0.93, "longest_run": "Our DFT code, HSE06 relaxation (3 atoms, 8×8×8 k-mesh, 4 steps): 81 s on 16 vCPUs (Intel Xeon)"}, {"method": "HSE06", "program": "VASP 6.6.1", "notes": ["Its formation energy is from fcc Pt (space group Fm-3m, ferromagnetic in the lowest state that our search found in HSE06, unlike the real metal; the moments lower it by about 40 meV per atom) and Si (space group Fd-3m)."], "values": {"formation energy": -0.851}, "minus_measured": {"formation energy": -0.211}, "volume_above_measured_percent": -0.9}, {"method": "HSE06+D3", "program": "our DFT code", "values": {"formation energy": -0.849}, "minus_measured": {"formation energy": -0.209}, "volume_above_measured_percent": -4.8, "vCPU_hours": 0.83, "longest_run": "Our DFT code, HSE06+D3 relaxation (3 atoms, 8×8×8 k-mesh, 5 steps): 90 s on 16 vCPUs (AMD EPYC)", "notes_on_the_results": {"notes": ["Its formation energy is from fcc Pt (space group Fm-3m, ferromagnetic in the lowest state that our search found in HSE06+D3, unlike the real metal; the moments lower it by about 40 meV per atom) and Si (space group Fd-3m)."]}}, {"method": "HSEsol", "program": "our DFT code", "values": {"formation energy": -0.862}, "minus_measured": {"formation energy": -0.222}, "volume_above_measured_percent": -3.1, "vCPU_hours": 0.89, "longest_run": "Our DFT code, HSEsol relaxation (3 atoms, 8×8×8 k-mesh, 5 steps): 2.1 min on 16 vCPUs (Intel Xeon)", "notes_on_the_results": {"notes": ["Its formation energy is from fcc Pt (space group Fm-3m, ferromagnetic in the lowest state that our search found in HSEsol, unlike the real metal) and Si (space group Fd-3m)."]}}, {"method": "PBE0", "program": "our DFT code", "values": {"formation energy": -0.849}, "minus_measured": {"formation energy": -0.209}, "volume_above_measured_percent": -1.3, "vCPU_hours": 0.76, "longest_run": "Our DFT code, PBE0 relaxation (3 atoms, 8×8×8 k-mesh, 5 steps): 69 s on 16 vCPUs (AMD EPYC)", "notes_on_the_results": {"notes": ["Its formation energy is from fcc Pt (space group Fm-3m, ferromagnetic in the lowest state that our search found in PBE0, unlike the real metal) and Si (space group Fd-3m)."]}}, {"method": "r²SCANh", "program": "our DFT code", "values": {"formation energy": -0.833}, "minus_measured": {"formation energy": -0.193}, "volume_above_measured_percent": -1.3, "vCPU_hours": 0.95, "longest_run": "Our DFT code, r²SCANh relaxation (3 atoms, 8×8×8 k-mesh, 5 steps): 84 s on 16 vCPUs (AMD EPYC)", "notes_on_the_results": {"notes": ["Its formation energy is from fcc Pt (space group Fm-3m, ferromagnetic in the lowest state that our search found in r²SCANh, unlike the real metal) and Si (space group Fd-3m)."]}}, {"method": "HSE06, corrected for spin–orbit coupling", "program": "our DFT code", "structure_from": "HSE06", "spin_orbit_shift_from": {"formation energy": "r²SCAN+SOC in our DFT code"}, "notes": ["Its formation energy is from fcc Pt (space group Fm-3m, ferromagnetic in the lowest state that our search found in HSE06, unlike the real metal; the moments lower it by about 40 meV per atom) and Si (space group Fd-3m)."], "values": {"formation energy": -0.801}, "minus_measured": {"formation energy": -0.161}, "vCPU_hours": 0.036, "longest_run": "Our DFT code, r²SCAN+SOC single point with density of states (3 atoms, 15×15×15 k-mesh): 8 s on 16 vCPUs (AMD EPYC)"}], "the RPA": [{"method": "RPA", "program": "VASP 6.6.1", "structure_from": "r²SCAN", "uncertainty_of_the_calculation": {"formation energy": 0.03, "cohesive energy": 0.18}, "notes": ["The RPA's orbitals, r²SCAN's and not PBEsol's, were chosen here partly because they matched measured energies and volumes slightly better, in tests that may have included this crystal."], "values": {"formation energy": -0.66, "cohesive energy": 5.87}, "minus_measured": {"formation energy": -0.02, "cohesive energy": -0.23}}]}, "without_a_value": [{"methods": ["AFQMC on cohesion, on r²SCAN in our DFT code"], "why": "Our set-up doesn't run it: As it's set up here, AFQMC walks closed shells at one k-point, so it takes only an insulator without moments, and this crystal isn't one."}, {"methods": ["diffusion Monte Carlo on cohesion, on r²SCAN in our DFT code"], "why": "Our set-up doesn't run it: As it's set up here, diffusion Monte Carlo takes only an insulator without moments, and this crystal isn't one."}]}